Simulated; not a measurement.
{"formula": "BaMn2Sb2", "space_group": "I4/mmm", "property": "magnetic order and moments", "units": {"spin moment of Mn": "μB"}, "notes": ["A real order can be non-collinear, or repeat over a longer distance than any of the few arrangements that are calculated.", "An ordered moment that is measured by neutrons includes the orbital part, and in an antiferromagnet is lowered by zero-point fluctuations of the spins, while a calculated one is the spin within a sphere.", "An atom's calculated moment is the spin within a sphere whose radius is about 0.4 of its shortest bond. That isn't what is measured: in an ionic crystal it leaves out part of the ion's spin, a tenth in one test. So no difference from a measured moment is worked out.", "A calculated order is given here only by its sort, so an antiferromagnetic one may have another pattern than the measured one.", "A hybrid's magnetic order is among a few collinear orders from r²SCAN's search.", "A ground state's spin moment of Mn is of the spin within an atomic sphere.", "A ground state's magnetic order is among collinear orders.", "The starting structure is a calculated one from the Materials Project, with 5 atoms in the primitive cell.", "The ground states with a U are in PBE+U (U = 3.9 eV on Mn).", "Each ground state has the lowest of a few collinear magnetic orders, which needn't be the real crystal's.", "A method without structure_from relaxed the crystal itself. Its time sums all of its runs on this crystal, with any search of magnetic orders. A method with structure_from starts from that ground state, whose runs its time leaves out, and so does one with relaxed_again_from, which then relaxes the crystal by its own method. Runs on elements and free atoms, which many crystals share, are mostly left out too. Machines differ, so like runs' times can differ severalfold. K-points are counted before symmetry."], "caution": "Some of these results are doubtful; see the notes after them.", "measured": [{"quantity": "magnetic order", "value": "antiferromagnetic", "conditions": "in a G-type pattern, at 6 K, by neutron diffraction, on a single crystal", "source": "Zhang et al., arXiv:1901.01320, 2019"}, {"quantity": "ordered moment of Mn", "value": 3.83, "conditions": "at 6 K, by neutron diffraction, on a single crystal", "source": "Zhang et al., arXiv:1901.01320, 2019"}], "calculated": {"the local density approximation": [{"method": "LDA", "program": "our DFT code", "values": {"magnetic order": "antiferromagnetic", "spin moment of Mn": 3.12}, "vCPU_hours": 0.86, "longest_run": "Our DFT code, LDA single point with band energies (5 atoms, 800 k-points, bands at 172 k-points, spin-polarised): 42 s on 4 vCPUs (Intel Xeon)"}], "GGAs": [{"method": "AM05", "program": "VASP 6.6.1", "values": {"magnetic order": "antiferromagnetic", "spin moment of Mn": 3.48}}, {"method": "BLYP", "program": "our DFT code", "values": {"magnetic order": "antiferromagnetic", "spin moment of Mn": 3.76}, "vCPU_hours": 0.56, "longest_run": "Our DFT code, BLYP single point (5 atoms, 800 k-points, spin-polarised): 28 s on 4 vCPUs (Intel Xeon)"}, {"method": "PBE", "program": "our DFT code", "values": {"magnetic order": "antiferromagnetic", "spin moment of Mn": 3.7}, "vCPU_hours": 0.72, "longest_run": "Our DFT code, PBE relaxation (5 atoms, 800 k-points, spin-polarised, 5 steps): 52 s on 16 vCPUs (Intel Xeon)"}, {"method": "PBEsol", "program": "our DFT code", "values": {"magnetic order": "antiferromagnetic", "spin moment of Mn": 3.49}, "vCPU_hours": 0.55, "longest_run": "Our DFT code, PBEsol single point with band energies (5 atoms, 800 k-points, bands at 173 k-points, spin-polarised): 52 s on 4 vCPUs (Intel Xeon)"}, {"method": "revPBE", "program": "our DFT code", "values": {"magnetic order": "antiferromagnetic", "spin moment of Mn": 3.83}, "vCPU_hours": 0.51, "longest_run": "Our DFT code, revPBE single point with band energies (5 atoms, 288 k-points, bands at 87 k-points, spin-polarised): 37 s on 4 vCPUs (Intel Xeon)"}, {"method": "RPBE", "program": "our DFT code", "values": {"magnetic order": "antiferromagnetic", "spin moment of Mn": 3.87}, "vCPU_hours": 0.46, "longest_run": "Our DFT code, RPBE relaxation (5 atoms, 147 k-points, spin-polarised, 6 steps): 24 s on 4 vCPUs (Intel Xeon)"}], "GGAs with dispersion forces": [{"method": "BEEF-vdW", "program": "VASP 6.6.1", "values": {"magnetic order": "antiferromagnetic", "spin moment of Mn": 3.93}}, {"method": "optB86b-vdW", "program": "VASP 6.6.1", "values": {"magnetic order": "antiferromagnetic", "spin moment of Mn": 3.63}}, {"method": "optB88-vdW", "program": "VASP 6.6.1", "values": {"magnetic order": "antiferromagnetic", "spin moment of Mn": 3.67}}, {"method": "PBE+D3", "program": "our DFT code", "caution": "Some of these results are doubtful; see the notes after them.", "values": {"magnetic order": "antiferromagnetic", "spin moment of Mn": 3.62}, "vCPU_hours": 0.55, "longest_run": "Our DFT code, PBE+D3 single point with band energies (5 atoms, 800 k-points, bands at 173 k-points, spin-polarised): 73 s on 4 vCPUs (Intel Xeon)"}, {"method": "rev-vdW-DF2", "program": "VASP 6.6.1", "values": {"magnetic order": "antiferromagnetic", "spin moment of Mn": 3.61}}, {"method": "revPBE+D3", "program": "our DFT code", "caution": "Some of these results are doubtful; see the notes after them.", "values": {"magnetic order": "antiferromagnetic", "spin moment of Mn": 3.68}, "vCPU_hours": 0.48, "longest_run": "Our DFT code, revPBE+D3 relaxation (5 atoms, 288 k-points, spin-polarised, 6 steps): 27 s on 4 vCPUs (AMD EPYC)"}, {"method": "rVV10", "program": "VASP 6.6.1", "values": {"magnetic order": "antiferromagnetic", "spin moment of Mn": 3.62}}, {"method": "vdW-DF-cx", "program": "VASP 6.6.1", "values": {"magnetic order": "antiferromagnetic", "spin moment of Mn": 3.6}}, {"method": "vdW-DF2", "program": "VASP 6.6.1", "values": {"magnetic order": "antiferromagnetic", "spin moment of Mn": 3.8}}, {"method": "vdW-DF3-opt2", "program": "VASP 6.6.1", "values": {"magnetic order": "antiferromagnetic", "spin moment of Mn": 3.58}}], "meta-GGAs": [{"method": "LAK", "program": "VASP 6.6.1", "values": {"magnetic order": "antiferromagnetic", "spin moment of Mn": 4.27}}, {"method": "MS2", "program": "VASP 6.6.1", "values": {"magnetic order": "antiferromagnetic", "spin moment of Mn": 3.98}}, {"method": "revTPSS", "program": "VASP 6.6.1", "values": {"magnetic order": "antiferromagnetic", "spin moment of Mn": 3.82}}, {"method": "r²SCAN", "program": "our DFT code", "values": {"magnetic order": "antiferromagnetic", "spin moment of Mn": 4.15}, "vCPU_hours": 0.47, "longest_run": "Our DFT code, r²SCAN single point with band energies (5 atoms, 288 k-points, bands at 27 k-points, spin-polarised): 35 s on 4 vCPUs (Intel Xeon)"}, {"method": "r²SCAN", "program": "VASP 6.6.1", "values": {"magnetic order": "antiferromagnetic", "spin moment of Mn": 4.16}}, {"method": "r²SCAN+D3", "program": "our DFT code", "caution": "Some of these results are doubtful; see the notes after them.", "values": {"magnetic order": "antiferromagnetic", "spin moment of Mn": 4.12}, "vCPU_hours": 0.46, "longest_run": "Our DFT code, r²SCAN+D3 relaxation (5 atoms, 256 k-points, spin-polarised, 7 steps): 39 s on 4 vCPUs (Intel Xeon)"}, {"method": "r²SCAN+D4", "program": "our DFT code", "values": {"magnetic order": "antiferromagnetic", "spin moment of Mn": 4.13}, "vCPU_hours": 0.48, "longest_run": "Our DFT code, r²SCAN+D4 relaxation (5 atoms, 256 k-points, spin-polarised, 7 steps): 35 s on 4 vCPUs (Intel Xeon)"}, {"method": "r²SCAN+rVV10", "program": "our DFT code", "values": {"magnetic order": "antiferromagnetic", "spin moment of Mn": 4.12}, "vCPU_hours": 0.42, "H100_GPU_hours": 0.00079, "longest_run": "Our DFT code, r²SCAN+rVV10 relaxation (5 atoms, 256 k-points, spin-polarised, 7 steps): 52 s on 4 vCPUs (AMD EPYC 7R13)"}, {"method": "SCAN", "program": "VASP 6.6.1", "values": {"magnetic order": "antiferromagnetic", "spin moment of Mn": 4.12}}], "functionals with a Hubbard U": [{"method": "PBE+U", "program": "our DFT code", "values": {"magnetic order": "antiferromagnetic", "spin moment of Mn": 4.49}, "vCPU_hours": 0.38, "longest_run": "Our DFT code, PBE+U single point with band energies (5 atoms, 243 k-points, bands at 88 k-points, spin-polarised): 35 s on 4 vCPUs (Intel Xeon)"}], "hybrid functionals": [{"method": "B3LYP", "program": "our DFT code", "qualified_as": {"magnetic order": "its energy against the other sort of order wasn't established"}, "values": {"magnetic order": "antiferromagnetic", "spin moment of Mn": 4.33}, "vCPU_hours": 3.5, "longest_run": "Our DFT code, B3LYP relaxation (5 atoms, 75 k-points, spin-polarised, 5 steps): 3.5 min on 16 vCPUs (AMD EPYC)"}, {"method": "HSE06", "program": "our DFT code", "qualified_as": {"magnetic order": "its energy against the other sort of order wasn't established"}, "values": {"magnetic order": "antiferromagnetic", "spin moment of Mn": 4.41}, "vCPU_hours": 3.4, "longest_run": "Our DFT code, HSE06 relaxation (5 atoms, 75 k-points, spin-polarised, 5 steps): 4.1 min on 16 vCPUs (AMD EPYC)"}, {"method": "HSE06+D3", "program": "our DFT code", "qualified_as": {"magnetic order": "its energy against the other sort of order wasn't established"}, "caution": "Some of these results are doubtful; see the notes after them.", "values": {"magnetic order": "antiferromagnetic", "spin moment of Mn": 4.33}, "vCPU_hours": 3.5, "H100_GPU_hours": 0.00079, "longest_run": "Our DFT code, HSE06+D3 relaxation (5 atoms, 75 k-points, spin-polarised, 6 steps): 3.8 min on 16 vCPUs (Intel Xeon)"}, {"method": "HSEsol", "program": "our DFT code", "qualified_as": {"magnetic order": "its energy against the other sort of order wasn't established"}, "values": {"magnetic order": "antiferromagnetic", "spin moment of Mn": 4.35}, "vCPU_hours": 4.6, "longest_run": "Our DFT code, HSEsol relaxation (5 atoms, 75 k-points, spin-polarised, 5 steps): 6.1 min on 16 vCPUs (Intel Xeon)"}, {"method": "PBE0", "program": "our DFT code", "qualified_as": {"magnetic order": "its energy against the other sort of order wasn't established"}, "values": {"magnetic order": "antiferromagnetic", "spin moment of Mn": 4.41}, "vCPU_hours": 4.8, "longest_run": "Our DFT code, PBE0 relaxation (5 atoms, 75 k-points, spin-polarised, 5 steps): 5.3 min on 16 vCPUs (AMD EPYC)"}, {"method": "r²SCAN0", "program": "our DFT code", "values": {"magnetic order": "antiferromagnetic", "spin moment of Mn": 4.51}, "vCPU_hours": 3.6, "longest_run": "Our DFT code, r²SCAN0 relaxation (5 atoms, 75 k-points, spin-polarised, 5 steps): 5.6 min on 16 vCPUs (Intel Xeon)"}, {"method": "r²SCANh", "program": "our DFT code", "qualified_as": {"magnetic order": "its energy against the other sort of order wasn't established"}, "values": {"magnetic order": "antiferromagnetic", "spin moment of Mn": 4.34}, "vCPU_hours": 3.3, "longest_run": "Our DFT code, r²SCANh relaxation (5 atoms, 75 k-points, spin-polarised, 5 steps): 3.0 min on 16 vCPUs (AMD EPYC)"}]}, "without_a_value": [{"methods": ["OFR2 in VASP"], "why": "Our set-up doesn't run it."}], "notes_on_the_results": {"notes_on_several_methods": [{"methods": ["PBE+D3", "revPBE+D3", "r²SCAN+D3", "HSE06+D3"], "note": "D3's coefficients change steeply with this crystal's size, which may have given it a false cell, energy, modulus or magnetic order."}]}}